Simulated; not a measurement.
{"formula": "Ce3Al", "space_group": "P6_3/mmc", "property": "cell", "units": {"volume": "Å³ per atom", "a": "Å", "c": "Å"}, "notes": ["The measured volume is a single paper's, mostly at room temperature, and other papers' can differ from it by 1 or 2%.", "A calculated cell leaves out zero-point and thermal expansion, unless its method names them.", "The starting structure is a measured one from the Crystallography Open Database, with 8 atoms in the primitive cell.", "Each ground state has the lowest of a few collinear magnetic orders, which needn't be the real crystal's.", "A method without structure_from relaxed the crystal itself. Its time sums all of its runs on this crystal, with any search of magnetic orders. A method with structure_from starts from that ground state, whose runs its time leaves out, and so does one with relaxed_again_from, which then relaxes the crystal by its own method. Runs on elements and free atoms, which many crystals share, are mostly left out too. Machines differ, so like runs' times can differ severalfold. K-points are counted before symmetry."], "measured": [{"quantity": "volume", "value": 29.27, "conditions": "at an unlisted temperature", "source": "Havinga, Journal of the Less-Common Metals 41, 241, 1975; COD 1540060"}, {"quantity": "a", "value": 7.043, "conditions": "at an unlisted temperature", "source": "Havinga, Journal of the Less-Common Metals 41, 241, 1975; COD 1540060"}, {"quantity": "c", "value": 5.451, "conditions": "at an unlisted temperature", "source": "Havinga, Journal of the Less-Common Metals 41, 241, 1975; COD 1540060"}], "calculated": {"the local density approximation": [{"method": "LDA", "program": "our DFT code", "values": {"volume": 23.64, "a": 6.495, "c": 5.177}, "minus_measured": {"volume": -5.63, "a": -0.548, "c": -0.274}, "volume_above_measured_percent": -19.2, "magnetic_order": "none", "vCPU_hours": 0.9, "longest_run": "Our DFT code, LDA single point (8 atoms, 252 k-points, spin-polarised, light settings): 2.3 min on 4 vCPUs (AMD EPYC)"}], "GGAs": [{"method": "AM05", "program": "VASP 6.6.1", "values": {"volume": 24.55, "a": 6.559, "c": 5.272}, "minus_measured": {"volume": -4.72, "a": -0.484, "c": -0.179}, "volume_above_measured_percent": -16.1, "magnetic_order": "none"}, {"method": "BLYP", "program": "our DFT code", "values": {"volume": 28.3, "a": 6.928, "c": 5.446}, "minus_measured": {"volume": -0.97, "a": -0.115, "c": -0.005}, "volume_above_measured_percent": -3.3, "magnetic_order": "ferromagnetic, undecided", "vCPU_hours": 11, "longest_run": "Our DFT code, BLYP single point (8 atoms, 175 k-points, spin-polarised, light settings): 14 min on 4 vCPUs (Intel Xeon)"}, {"method": "PBE", "program": "our DFT code", "values": {"volume": 25.95, "a": 6.702, "c": 5.337}, "minus_measured": {"volume": -3.32, "a": -0.341, "c": -0.114}, "volume_above_measured_percent": -11.3, "magnetic_order": "ferromagnetic, undecided", "vCPU_hours": 6.9, "longest_run": "Our DFT code, PBE single point, with its SCF unconverged (8 atoms, 189 k-points, spin-polarised, light settings): 5.9 min on 4 vCPUs (AMD EPYC)"}, {"method": "PBEsol", "program": "our DFT code", "values": {"volume": 24.52, "a": 6.551, "c": 5.277}, "minus_measured": {"volume": -4.75, "a": -0.492, "c": -0.174}, "volume_above_measured_percent": -16.2, "magnetic_order": "none", "vCPU_hours": 0.9, "longest_run": "Our DFT code, PBEsol single point (16 atoms, 126 k-points, spin-polarised, light settings): 3.0 min on 4 vCPUs (AMD EPYC)"}, {"method": "revPBE", "program": "our DFT code", "values": {"volume": 26.67, "a": 6.773, "c": 5.371}, "minus_measured": {"volume": -2.6, "a": -0.27, "c": -0.08}, "volume_above_measured_percent": -8.9, "magnetic_order": "ferromagnetic, undecided", "vCPU_hours": 9.2, "longest_run": "Our DFT code, revPBE single point, with its SCF unconverged (8 atoms, 189 k-points, spin-polarised, light settings): 10 min on 4 vCPUs (Intel Xeon)"}, {"method": "RPBE", "program": "our DFT code", "values": {"volume": 26.98, "a": 6.805, "c": 5.382}, "minus_measured": {"volume": -2.29, "a": -0.238, "c": -0.069}, "volume_above_measured_percent": -7.8, "magnetic_order": "ferromagnetic, undecided", "vCPU_hours": 4.1, "longest_run": "Our DFT code, RPBE single point (8 atoms, 175 k-points, spin-polarised, light settings): 8.8 min on 4 vCPUs (Intel Xeon)"}], "GGAs with dispersion forces": [{"method": "BEEF-vdW", "program": "VASP 6.6.1", "values": {"volume": 27.24, "a": 6.828, "c": 5.398}, "minus_measured": {"volume": -2.03, "a": -0.215, "c": -0.053}, "volume_above_measured_percent": -6.9, "magnetic_order": "ferromagnetic"}, {"method": "optB86b-vdW", "program": "VASP 6.6.1", "values": {"volume": 24.96, "a": 6.678, "c": 5.17}, "minus_measured": {"volume": -4.31, "a": -0.365, "c": -0.281}, "volume_above_measured_percent": -14.7, "magnetic_order": "ferromagnetic, undecided"}, {"method": "optB88-vdW", "program": "VASP 6.6.1", "values": {"volume": 25.87, "a": 6.744, "c": 5.256}, "minus_measured": {"volume": -3.4, "a": -0.299, "c": -0.195}, "volume_above_measured_percent": -11.6, "magnetic_order": "ferromagnetic, undecided"}, {"method": "PBE+D3", "program": "our DFT code", "values": {"volume": 24.04, "a": 6.61, "c": 5.084}, "minus_measured": {"volume": -5.23, "a": -0.433, "c": -0.367}, "volume_above_measured_percent": -17.9, "magnetic_order": "none", "vCPU_hours": 1.6, "longest_run": "Our DFT code, PBE+D3 single point (16 atoms, 126 k-points, spin-polarised, light settings): 3.3 min on 4 vCPUs (AMD EPYC)"}, {"method": "rev-vdW-DF2", "program": "VASP 6.6.1", "values": {"volume": 25.11, "a": 6.686, "c": 5.188}, "minus_measured": {"volume": -4.16, "a": -0.357, "c": -0.263}, "volume_above_measured_percent": -14.2, "magnetic_order": "ferromagnetic, undecided"}, {"method": "revPBE+D3", "program": "our DFT code", "values": {"volume": 23.46, "a": 6.572, "c": 5.019}, "minus_measured": {"volume": -5.81, "a": -0.471, "c": -0.432}, "volume_above_measured_percent": -19.8, "magnetic_order": "none", "vCPU_hours": 1.1, "longest_run": "Our DFT code, revPBE+D3 single point (16 atoms, 126 k-points, spin-polarised, light settings): 3.0 min on 4 vCPUs (AMD EPYC)"}, {"method": "rVV10", "program": "VASP 6.6.1", "values": {"volume": 26.68, "a": 6.814, "c": 5.309}, "minus_measured": {"volume": -2.59, "a": -0.229, "c": -0.142}, "volume_above_measured_percent": -8.8, "magnetic_order": "ferromagnetic, undecided"}, {"method": "vdW-DF-cx", "program": "VASP 6.6.1", "values": {"volume": 24.36, "a": 6.621, "c": 5.135}, "minus_measured": {"volume": -4.91, "a": -0.422, "c": -0.316}, "volume_above_measured_percent": -16.8, "magnetic_order": "ferromagnetic, undecided"}, {"method": "vdW-DF2", "program": "VASP 6.6.1", "values": {"volume": 29.68, "a": 7.026, "c": 5.554}, "minus_measured": {"volume": 0.41, "a": -0.017, "c": 0.103}, "volume_above_measured_percent": 1.4, "magnetic_order": "ferromagnetic"}, {"method": "vdW-DF3-opt2", "program": "VASP 6.6.1", "values": {"volume": 24.9, "a": 6.672, "c": 5.167}, "minus_measured": {"volume": -4.37, "a": -0.371, "c": -0.284}, "volume_above_measured_percent": -14.9, "magnetic_order": "ferromagnetic, undecided"}], "meta-GGAs": [{"method": "LAK", "program": "VASP 6.6.1", "values": {"volume": 30.33, "a": 7.089, "c": 5.575}, "minus_measured": {"volume": 1.06, "a": 0.046, "c": 0.124}, "volume_above_measured_percent": 3.6, "magnetic_order": "antiferromagnetic"}, {"method": "MS2", "program": "VASP 6.6.1", "notes": ["In our tests on magnetic metals, MS2's runs in VASP on one structure settled in states up to 0.17 eV per atom apart."], "values": {"volume": 25.64, "a": 6.69, "c": 5.293}, "minus_measured": {"volume": -3.63, "a": -0.353, "c": -0.158}, "volume_above_measured_percent": -12.4, "magnetic_order": "ferromagnetic, undecided"}, {"method": "revTPSS", "program": "VASP 6.6.1", "values": {"volume": 24.74, "a": 6.591, "c": 5.26}, "minus_measured": {"volume": -4.53, "a": -0.452, "c": -0.191}, "volume_above_measured_percent": -15.5, "magnetic_order": "ferromagnetic, undecided"}, {"method": "r²SCAN", "program": "our DFT code", "values": {"volume": 26.43, "a": 6.764, "c": 5.335}, "minus_measured": {"volume": -2.84, "a": -0.279, "c": -0.116}, "volume_above_measured_percent": -9.7, "magnetic_order": "antiferromagnetic, undecided", "vCPU_hours": 5.8, "longest_run": "Our DFT code, r²SCAN single point with band energies (16 atoms, 320 k-points, bands at 82 k-points, spin-polarised): 9.8 min on 4 vCPUs (Intel Xeon 6975P-C)"}, {"method": "r²SCAN", "program": "VASP 6.6.1", "values": {"volume": 26.49, "a": 6.771, "c": 5.338}, "minus_measured": {"volume": -2.78, "a": -0.272, "c": -0.113}, "volume_above_measured_percent": -9.5, "magnetic_order": "antiferromagnetic, undecided"}, {"method": "r²SCAN+D3", "program": "our DFT code", "values": {"volume": 25.56, "a": 6.697, "c": 5.265}, "minus_measured": {"volume": -3.71, "a": -0.346, "c": -0.186}, "volume_above_measured_percent": -12.7, "magnetic_order": "antiferromagnetic, undecided", "vCPU_hours": 8.2, "longest_run": "Our DFT code, r²SCAN+D3 single point (32 atoms, 72 k-points, spin-polarised, light settings): 10 min on 16 vCPUs (Intel Xeon)"}, {"method": "r²SCAN+D4", "program": "our DFT code", "values": {"volume": 26.03, "a": 6.733, "c": 5.304}, "minus_measured": {"volume": -3.24, "a": -0.31, "c": -0.147}, "volume_above_measured_percent": -11.1, "magnetic_order": "antiferromagnetic, undecided", "vCPU_hours": 6.1, "longest_run": "Our DFT code, r²SCAN+D4 single point (8 atoms, 189 k-points, spin-polarised, light settings): 6.9 min on 4 vCPUs (Intel Xeon)"}, {"method": "r²SCAN+rVV10", "program": "our DFT code", "values": {"volume": 25.75, "a": 6.71, "c": 5.283}, "minus_measured": {"volume": -3.52, "a": -0.333, "c": -0.168}, "volume_above_measured_percent": -12.0, "magnetic_order": "antiferromagnetic, undecided", "vCPU_hours": 7.7, "longest_run": "Our DFT code, r²SCAN+rVV10 single point (8 atoms, 189 k-points, spin-polarised, light settings): 5.2 min on 4 vCPUs (Intel Xeon)"}, {"method": "SCAN", "program": "VASP 6.6.1", "values": {"volume": 26.18, "a": 6.72, "c": 5.356}, "minus_measured": {"volume": -3.09, "a": -0.323, "c": -0.095}, "volume_above_measured_percent": -10.6, "magnetic_order": "ferromagnetic"}], "hybrid functionals": [{"method": "B3LYP", "program": "our DFT code", "values": {"volume": 31.59, "a": 7.289, "c": 5.492}, "minus_measured": {"volume": 2.32, "a": 0.246, "c": 0.041}, "volume_above_measured_percent": 7.9, "magnetic_order": "ferromagnetic, undecided", "vCPU_hours": 60, "longest_run": "Our DFT code, B3LYP relaxation (16 atoms, 48 k-points, spin-polarised, 6 steps): 76 min on 16 vCPUs (AMD EPYC)"}, {"method": "HSE06", "program": "our DFT code", "values": {"volume": 30.18, "a": 7.151, "c": 5.453}, "minus_measured": {"volume": 0.91, "a": 0.108, "c": 0.002}, "volume_above_measured_percent": 3.1, "magnetic_order": "ferromagnetic", "vCPU_hours": 69, "longest_run": "Our DFT code, HSE06 relaxation (16 atoms, 48 k-points, spin-polarised, 5 steps): 97 min on 16 vCPUs (AMD EPYC)"}, {"method": "HSE06+D3", "program": "our DFT code", "values": {"volume": 27.53, "a": 6.931, "c": 5.294}, "minus_measured": {"volume": -1.74, "a": -0.112, "c": -0.157}, "volume_above_measured_percent": -5.9, "magnetic_order": "ferromagnetic, undecided", "vCPU_hours": 46, "longest_run": "Our DFT code, HSE06+D3 relaxation (16 atoms, 48 k-points, spin-polarised, 6 steps): 59 min on 16 vCPUs (AMD EPYC)"}, {"method": "HSEsol", "program": "our DFT code", "values": {"volume": 28.97, "a": 7.056, "c": 5.376}, "minus_measured": {"volume": -0.3, "a": 0.013, "c": -0.075}, "volume_above_measured_percent": -1.0, "magnetic_order": "ferromagnetic", "vCPU_hours": 52, "longest_run": "Our DFT code, HSEsol relaxation (16 atoms, 48 k-points, spin-polarised, 5 steps): 71 min on 16 vCPUs (AMD EPYC)"}, {"method": "PBE0", "program": "our DFT code", "values": {"volume": 30.24, "a": 7.165, "c": 5.442}, "minus_measured": {"volume": 0.97, "a": 0.122, "c": -0.009}, "volume_above_measured_percent": 3.3, "magnetic_order": "ferromagnetic", "vCPU_hours": 65, "longest_run": "Our DFT code, PBE0 single point (16 atoms, 48 k-points, spin-polarised): 91 min on 16 vCPUs (AMD EPYC)"}, {"method": "r²SCAN0", "program": "our DFT code", "values": {"volume": 30.54, "a": 7.197, "c": 5.446}, "minus_measured": {"volume": 1.27, "a": 0.154, "c": -0.005}, "volume_above_measured_percent": 4.3, "magnetic_order": "ferromagnetic", "vCPU_hours": 112, "longest_run": "Our DFT code, r²SCAN0 relaxation (16 atoms, 48 k-points, spin-polarised, 5 steps): 3.2 h on 16 vCPUs (AMD EPYC)"}, {"method": "r²SCANh", "program": "our DFT code", "values": {"volume": 29.78, "a": 7.111, "c": 5.44}, "minus_measured": {"volume": 0.51, "a": 0.068, "c": -0.011}, "volume_above_measured_percent": 1.7, "magnetic_order": "ferromagnetic", "vCPU_hours": 55, "longest_run": "Our DFT code, r²SCANh relaxation (16 atoms, 48 k-points, spin-polarised, 5 steps): 71 min on 16 vCPUs (AMD EPYC)"}]}, "without_a_value": [{"methods": ["OFR2 in VASP"], "why": "It gave no result. The electrons did not reach self-consistency."}]}